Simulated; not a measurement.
{"formula": "K", "space_group": "Im-3m", "property": "heat capacity and entropy", "units": {"heat capacity": "J/(K·mol of atoms)", "standard entropy": "J/(K·mol of atoms)"}, "notes": ["A measured heat capacity is at constant pressure, and so tends to lie above one at constant volume. It also includes any share of the spins and of the conduction electrons.", "A measured entropy includes any share of the spins and of the conduction electrons, and what expansion adds, which a value at a fixed volume leaves out.", "The starting structure is a measured one from the Crystallography Open Database, with 1 atom in the primitive cell.", "A method without structure_from relaxed the crystal itself. Its time sums all of its runs on this crystal, with any search of magnetic orders. A method with structure_from starts from that ground state, whose runs its time leaves out, and so does one with relaxed_again_from, which then relaxes the crystal by its own method. Runs on elements and free atoms, which many crystals share, are mostly left out too. Machines differ, so like runs' times can differ severalfold. K-points are counted before symmetry."], "measured": [{"quantity": "heat capacity", "value": 29.6, "conditions": "at 298.15 K, from a thermochemical table", "source": "quoted by the CRC Handbook of Chemistry and Physics, 2000"}, {"quantity": "standard entropy", "value": 64.7, "conditions": "at 298.15 K, from a thermochemical table", "source": "quoted by the CRC Handbook of Chemistry and Physics, 2000"}], "calculated": {"GGAs": [{"method": "PBEsol, quasi-harmonic to first order, at constant pressure, with the electrons' part, if any, at 300 K, on the crystal relaxed again in that", "program": "The DFT code; the learned potential PET-OMAD; the learned potential PET-MAD; the learned potential PET-OMat", "relaxed_again_from": "r²SCAN", "calculation": "quasi-harmonic phonons", "notes": ["Learned potentials only chose its wavevectors and screened its stability."], "values": {"heat capacity": 27.2}, "minus_measured": {"heat capacity": -2.4}, "vCPU_hours": 0.94, "longest_run": "PBEsol single point (12 atoms, 40 k-points): 46 s on 4 vCPUs (AMD EPYC)", "notes_on_the_results": {"notes": ["The crystal is stable throughout the zone in the learned potential PET-MAD, on a structure that the potential relaxed and DFT didn't. But in the learned potentials PET-OMAD and PET-OMat, which relax the structure in place of DFT, the crystal has imaginary modes of 49i and 9i cm⁻¹ at rest or under a slight strain."]}}], "meta-GGAs": [{"method": "r²SCAN, quasi-harmonic to first order, at constant pressure, with the electrons' part, if any, at 300 K", "program": "The DFT code; the learned potential PET-OMAD; the learned potential PET-MAD; the learned potential PET-OMat", "structure_from": "r²SCAN", "calculation": "quasi-harmonic phonons", "notes": ["Learned potentials only chose its wavevectors and screened its stability."], "values": {"heat capacity": 26.7}, "minus_measured": {"heat capacity": -2.9}, "vCPU_hours": 1.8, "longest_run": "r²SCAN single point (12 atoms, 45 k-points): 39 s on 16 vCPUs (Intel Xeon)", "notes_on_the_results": {"notes": ["The crystal is stable throughout the zone in the learned potential PET-MAD, on a structure that the potential relaxed and DFT didn't. But in the learned potentials PET-OMAD and PET-OMat, which relax the structure in place of DFT, the crystal has imaginary modes of 49i and 10i cm⁻¹ at rest or under a slight strain."]}}]}, "without_a_value": [{"methods": ["quasi-harmonic phonons in a learned potential (potential: PET-MAD), on r²SCAN"], "why": "It ran, and gave no value of this that we count. Its report says: The expansion isn't settled, since some modes change so steeply with strain that the approximation fails by 300 K, as it does near a soft mode or in a very anharmonic crystal."}, {"methods": ["quasi-harmonic phonons in a learned potential (potential: PET-OMAD), on r²SCAN"], "why": "It ran, and gave no value of this that we count. Its report says: Thermal expansion, quasi-harmonic to first order, in the learned potential PET-OMAD, which learned PBEsol: not settled, since on a structure that the potential relaxed and DFT didn't, the crystal's phonons, averaged over its pulls and pushes, have an imaginary mode of 49i cm⁻¹ at q = (0.50, 0.50, 0.03). It may be unstable, or turn so under a slight strain, but a potential can also invent such a mode."}, {"methods": ["quasi-harmonic phonons in a learned potential (potential: PET-OMat), on r²SCAN"], "why": "It ran, and gave no value of this that we count. Its report says: Thermal expansion, quasi-harmonic to first order, in the learned potential PET-OMat, which learned PBE: not settled, since on a structure that the potential relaxed and DFT didn't, the crystal's phonons, averaged over its pulls and pushes, have an imaginary mode of 10i cm⁻¹ at q = (0.50, 0.50, 0.03). It may be unstable, or turn so under a slight strain, but a potential can also invent such a mode."}]}